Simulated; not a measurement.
{"formula": "GaN", "space_group": "P6_3mc", "property": "thermal expansion", "units": {"linear thermal expansion": "10⁻⁶/K"}, "notes": ["Where a quantity has two measured values, the differences are from the first that is of the same thing as the calculation.", "The starting structure is a calculated one from the Materials Project, with 4 atoms in the primitive cell.", "A method without structure_from relaxed the crystal itself. Its time sums all of its runs on this crystal, with any search of magnetic orders. A method with structure_from starts from that ground state, whose runs its time leaves out, and so does one with relaxed_again_from, which then relaxes the crystal by its own method. Runs on elements and free atoms, which many crystals share, are mostly left out too. Machines differ, so like runs' times can differ severalfold. K-points are counted before symmetry."], "notes_on_several_methods": [{"methods": "all", "note": "This first-order formula was chosen here over the full quasi-harmonic one because it matched measured expansions better, and this crystal may have been among those compared."}], "measured": [{"quantity": "linear thermal expansion", "value": 4.1, "conditions": "at 300 K, by x-ray diffraction", "source": "quoted by Kremer et al., arXiv:cond-mat/0503522, 2005"}, {"quantity": "linear thermal expansion", "value": 3.37, "conditions": "at room temperature", "source": "quoted by Schick et al., arXiv:1701.03966, 2017"}], "calculated": {"learned potentials": [{"method": "PET-MAD, quasi-harmonic to first order, on a structure that the potential relaxed and DFT didn't, at 300 K", "program": "the learned potential PET-MAD", "relaxed_again_from": "r²SCAN", "calculation": "quasi-harmonic phonons in a learned potential", "qualified_as": {"linear thermal expansion": "a mean over directions"}, "values": {"linear thermal expansion": 4.3}, "minus_measured": {"linear thermal expansion": 0.2}, "vCPU_hours": 0.1, "longest_run": "The learned potential PET-MAD, relaxation, and quasi-harmonic phonons in supercells (4-atom unit cell): 80 s on 4 vCPUs (AMD EPYC)", "notes_on_the_results": {"notes": ["The axes are those of its cell in P6_3mc, with a = 3.18 and c = 5.18 Å. The values along them are very unsure: the length of our pulls alone can part two equivalent directions by 10 × 10⁻⁶/K, as it did when hcp Zr was treated as orthorhombic. It leaves out electrons, spins, defects, melting and other changes of phase, and any anharmonicity beyond the modes' shift with strain."]}}, {"method": "PET-OMAD, quasi-harmonic to first order, on a structure that the potential relaxed and DFT didn't, at 300 K", "program": "the learned potential PET-OMAD", "relaxed_again_from": "r²SCAN", "calculation": "quasi-harmonic phonons in a learned potential", "qualified_as": {"linear thermal expansion": "a mean over directions"}, "values": {"linear thermal expansion": 4.63}, "minus_measured": {"linear thermal expansion": 0.53}, "vCPU_hours": 0.077, "longest_run": "The learned potential PET-OMAD, relaxation, and quasi-harmonic phonons in supercells (4-atom unit cell): 58 s on 4 vCPUs (AMD EPYC)", "notes_on_the_results": {"notes": ["The axes are those of its cell in P6_3mc, with a = 3.18 and c = 5.19 Å. The values along them are very unsure: the length of our pulls alone can part two equivalent directions by 10 × 10⁻⁶/K, as it did when hcp Zr was treated as orthorhombic."]}}, {"method": "PET-OMat, quasi-harmonic to first order, on a structure that the potential relaxed and DFT didn't, at 300 K", "program": "the learned potential PET-OMat", "relaxed_again_from": "r²SCAN", "calculation": "quasi-harmonic phonons in a learned potential", "qualified_as": {"linear thermal expansion": "a mean over directions"}, "values": {"linear thermal expansion": 4.33}, "minus_measured": {"linear thermal expansion": 0.23}, "vCPU_hours": 0.076, "longest_run": "The learned potential PET-OMat, relaxation, and quasi-harmonic phonons in supercells (4-atom unit cell): 56 s on 4 vCPUs (AMD EPYC)", "notes_on_the_results": {"notes": ["The axes are those of its cell in P6_3mc, with a = 3.22 and c = 5.24 Å. The values along them are very unsure: the length of our pulls alone can part two equivalent directions by 10 × 10⁻⁶/K, as it did when hcp Zr was treated as orthorhombic. It leaves out electrons, spins, defects, melting and other changes of phase, and any anharmonicity beyond the modes' shift with strain."]}}], "GGAs": [{"method": "PBEsol, quasi-harmonic to first order, at 300 K, on the crystal relaxed again in that", "program": "The DFT code; the learned potential PET-OMAD; the learned potential PET-MAD; the learned potential PET-OMat", "relaxed_again_from": "r²SCAN", "calculation": "quasi-harmonic phonons", "qualified_as": {"linear thermal expansion": "a mean over directions"}, "notes": ["Learned potentials only chose its wavevectors and screened its stability."], "values": {"linear thermal expansion": 4.11}, "minus_measured": {"linear thermal expansion": 0.01}, "vCPU_hours": 1.0, "longest_run": "PBEsol single point (16 atoms, 140 k-points): 35 s on 4 vCPUs (Intel Xeon)"}], "meta-GGAs": [{"method": "r²SCAN, quasi-harmonic to first order, at 300 K", "program": "The DFT code; the learned potential PET-OMAD; the learned potential PET-MAD; the learned potential PET-OMat", "structure_from": "r²SCAN", "calculation": "quasi-harmonic phonons", "qualified_as": {"linear thermal expansion": "a mean over directions"}, "notes": ["Learned potentials only chose its wavevectors and screened its stability."], "values": {"linear thermal expansion": 3.89}, "minus_measured": {"linear thermal expansion": -0.21}, "vCPU_hours": 2.1, "longest_run": "r²SCAN single point (16 atoms, 140 k-points): 32 s on 16 vCPUs (Intel Xeon)"}]}}